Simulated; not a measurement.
{"formula": "CuAl2", "space_group": "I4/mcm", "property": "sound and Debye temperature", "units": {"Debye temperature": "K"}, "notes": ["The starting structure is a measured one from the Crystallography Open Database, with 6 atoms in the primitive cell.", "A method without structure_from relaxed the crystal itself. Its time sums all of its runs on this crystal, with any search of magnetic orders. A method with structure_from starts from that ground state, whose runs its time leaves out, and so does one with relaxed_again_from, which then relaxes the crystal by its own method. Runs on elements and free atoms, which many crystals share, are mostly left out too. Machines differ, so like runs' times can differ severalfold. K-points are counted before symmetry."], "measured": [{"quantity": "Debye temperature", "value": 402, "conditions": "from the elastic constants, on a single crystal", "source": "Eshelman, thesis, 1975"}], "calculated": {"hybrid functionals": [{"method": "HSE06, from the polycrystal's moduli", "program": "dft", "structure_from": "HSE06", "calculation": "small strains in HSE06", "notes": ["The DFT code strained the relaxed crystal in HSE06. Its stresses are corrected for a coarse k-mesh by runs of r²SCAN.", "Those differ slightly, which adds to the error of any difference between the runs, and can by itself fail a check."], "caution": "Some of these results are doubtful; see the notes after them.", "values": {"Debye temperature": 384}, "minus_measured": {"Debye temperature": -18}, "vCPU_hours": 4.2, "longest_run": "HSE06 single point for the elastic constants (6 atoms, 7×7×7 k-mesh): 3.5 min on 16 vCPUs (Intel Xeon)", "notes_on_the_results": {"notes": ["r²SCAN has next to no gap there, so that correction is rough.", "With 343 k-points on the coarse mesh in place of 216, the bulk and shear moduli are 103 and 37.4 GPa, and single strains' stiffnesses move by up to 37%."]}}, {"method": "HSEsol, from the polycrystal's moduli", "program": "dft", "structure_from": "HSEsol", "calculation": "small strains in a hybrid", "notes": ["The DFT code strained the relaxed crystal in HSEsol. Its stresses are corrected for a coarse k-mesh by runs of r²SCAN.", "Those differ slightly, which adds to the error of any difference between the runs, and can by itself fail a check."], "caution": "Some of these results are doubtful; see the notes after them.", "values": {"Debye temperature": 398}, "minus_measured": {"Debye temperature": -4}, "vCPU_hours": 5.0, "longest_run": "HSEsol relaxation in a fixed cell for the elastic constants (6 atoms, 6×6×6 k-mesh, 5 steps): 5.4 min on 16 vCPUs (Intel Xeon)", "notes_on_the_results": {"notes": ["r²SCAN has next to no gap there, so that correction is rough.", "With 343 k-points on the coarse mesh in place of 216, the bulk and shear moduli are 109 and 40.3 GPa, and single strains' stiffnesses move by up to 32%."]}}, {"method": "r²SCANh, from the polycrystal's moduli", "program": "dft", "structure_from": "r²SCANh", "calculation": "small strains in a hybrid", "notes": ["The DFT code strained the relaxed crystal in r²SCANh. Its stresses are corrected for a coarse k-mesh by runs of r²SCAN.", "With unscreened exchange a metal's shear constants may be further off.", "Those differ slightly, which adds to the error of any difference between the runs, and can by itself fail a check."], "caution": "Some of these results are doubtful; see the notes after them.", "values": {"Debye temperature": 397}, "minus_measured": {"Debye temperature": -5}, "vCPU_hours": 3.8, "longest_run": "r²SCAN relaxation in a fixed cell for the elastic constants (6 atoms, 14×14×14 k-mesh, 4 steps): 2.5 min on 16 vCPUs (Intel Xeon)", "notes_on_the_results": {"notes": ["r²SCAN has next to no gap there, so that correction is rough.", "With 343 k-points on the coarse mesh in place of 216, the bulk and shear moduli are 115 and 42.7 GPa, and single strains' stiffnesses move by up to 49%."]}}]}, "without_a_value": [{"methods": ["small strains in HSE06, on HSE06+D3"], "why": "It ran, and gave no value of this that we count. Its report says: There are no reliable elastic constants in HSE06+D3. The stiffness against some strain depends too strongly on the k-mesh."}, {"methods": ["small strains in a hybrid, on PBE0"], "why": "It ran, and gave no value of this that we count. Its report says: There are no reliable elastic constants in PBE0. The stiffness against some strain depends too strongly on the k-mesh."}, {"methods": ["small strains in a hybrid, on B3LYP"], "why": "It ran, and gave no value of this that we count. Its report says: The crystal is mechanically unstable, and has no moduli: the strain ε₄ lowers its energy."}, {"methods": ["small strains in a hybrid, on r²SCAN0"], "why": "It ran, and gave no value of this that we count. Its report says: There are no reliable elastic constants in r²SCAN0. The stiffness against some strain depends too strongly on the k-mesh."}]}